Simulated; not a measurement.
{"formula": "Ni2VSn", "space_group": "Fm-3m", "property": "cell", "units": {"volume": "Å³ per atom", "a": "Å"}, "notes": ["The measured volume is a single paper's, mostly at room temperature, and other papers' can differ from it by 1 or 2%.", "A calculated cell leaves out zero-point and thermal expansion, unless its method names them.", "The starting structure is a measured one from the Crystallography Open Database, with 4 atoms in the primitive cell.", "Each ground state has the lowest of a few collinear magnetic orders, which needn't be the real crystal's.", "A method without structure_from relaxed the crystal itself. Its time sums all of its runs on this crystal, with any search of magnetic orders. A method with structure_from starts from that ground state, whose runs its time leaves out, and so does one with relaxed_again_from, which then relaxes the crystal by its own method. Runs on elements and free atoms, which many crystals share, are mostly left out too. Machines differ, so like runs' times can differ severalfold. K-points are counted before symmetry."], "measured": [{"quantity": "volume", "value": 13.74, "conditions": "at an unlisted temperature", "source": "Dopovidi Akademii Nauk Ukrains'koi RSR, page 1606, 1963; COD 1522212"}, {"quantity": "a", "value": 6.035, "conditions": "at an unlisted temperature", "source": "Dopovidi Akademii Nauk Ukrains'koi RSR, page 1606, 1963; COD 1522212"}], "calculated": {"learned potentials": [{"method": "MACE-MPA-0 (a learned potential that was trained on PBE), at its own relaxed structure and not DFT's", "program": "UPET 0.3.1; MACE 0.3.16; ASE 3.30", "calculation": "a look by learned potentials", "qualified_as": {"volume": "in space group I4/mmm"}, "values": {"volume": 13.82}, "minus_measured": {"volume": 0.08}, "vCPU_hours": 0.67, "longest_run": "The learned potentials MACE-MPA-0, PET-MAD, PET-OMat and PET-OMATPES, relaxation in each (56 atoms): 50 s on 4 vCPUs (AMD EPYC)", "time_is_shared_with": ["PET-OMATPES", "PET-OMat"]}, {"method": "PET-OMat (a learned potential that was trained on PBE), at its own relaxed structure and not DFT's", "program": "UPET 0.3.1; MACE 0.3.16; ASE 3.30", "calculation": "a look by learned potentials", "qualified_as": {"volume": "in space group I4/mmm"}, "values": {"volume": 13.78}, "minus_measured": {"volume": 0.04}, "vCPU_hours": 0.67, "longest_run": "The learned potentials MACE-MPA-0, PET-MAD, PET-OMat and PET-OMATPES, relaxation in each (56 atoms): 50 s on 4 vCPUs (AMD EPYC)", "time_is_shared_with": ["PET-OMATPES", "MACE-MPA-0"]}, {"method": "PET-OMATPES (a learned potential that was trained on r²SCAN), at its own relaxed structure and not DFT's", "program": "UPET 0.3.1; MACE 0.3.16; ASE 3.30", "calculation": "a look by learned potentials", "values": {"volume": 13.65}, "minus_measured": {"volume": -0.09}, "vCPU_hours": 0.67, "longest_run": "The learned potentials MACE-MPA-0, PET-MAD, PET-OMat and PET-OMATPES, relaxation in each (56 atoms): 50 s on 4 vCPUs (AMD EPYC)", "time_is_shared_with": ["PET-OMat", "MACE-MPA-0"]}], "the local density approximation": [{"method": "LDA", "program": "our DFT code", "values": {"volume": 12.83, "a": 5.9}, "minus_measured": {"volume": -0.91, "a": -0.135}, "volume_above_measured_percent": -6.6, "magnetic_order": "none", "vCPU_hours": 0.15, "longest_run": "Our DFT code, LDA relaxation (4 atoms, 16×16×16 k-mesh, spin-polarised, 4 steps): 14 s on 4 vCPUs (Intel Xeon)"}], "GGAs": [{"method": "AM05", "program": "VASP 6.6.1", "values": {"volume": 13.24, "a": 5.961}, "minus_measured": {"volume": -0.5, "a": -0.074}, "volume_above_measured_percent": -3.6, "magnetic_order": "antiferromagnetic"}, {"method": "BLYP", "program": "our DFT code", "values": {"volume": 14.62, "a": 6.161}, "minus_measured": {"volume": 0.88, "a": 0.126}, "volume_above_measured_percent": 6.4, "magnetic_order": "antiferromagnetic", "vCPU_hours": 0.37, "longest_run": "Our DFT code, BLYP single point with band energies (8 atoms, 2,048 k-points, bands at 229 k-points, spin-polarised): 26 s on 16 vCPUs (Intel Xeon)"}, {"method": "PBE", "program": "VASP 6.6.1", "values": {"volume": 13.9, "a": 6.059}, "minus_measured": {"volume": 0.16, "a": 0.024}, "volume_above_measured_percent": 1.2, "magnetic_order": "antiferromagnetic"}, {"method": "PBE", "program": "our DFT code", "values": {"volume": 13.9, "a": 6.059}, "minus_measured": {"volume": 0.16, "a": 0.024}, "volume_above_measured_percent": 1.2, "magnetic_order": "antiferromagnetic", "vCPU_hours": 0.38, "longest_run": "Our DFT code, PBE single point with band energies (8 atoms, 2,048 k-points, bands at 213 k-points, spin-polarised): 26 s on 16 vCPUs (Intel Xeon)"}, {"method": "PBEsol", "program": "our DFT code", "values": {"volume": 13.25, "a": 5.962}, "minus_measured": {"volume": -0.49, "a": -0.073}, "volume_above_measured_percent": -3.6, "magnetic_order": "antiferromagnetic", "vCPU_hours": 0.24, "longest_run": "Our DFT code, PBEsol single point with band energies (8 atoms, 2,048 k-points, bands at 213 k-points, spin-polarised): 19 s on 16 vCPUs (AMD EPYC)"}, {"method": "PBEsol", "program": "VASP 6.6.1", "values": {"volume": 13.31, "a": 5.971}, "minus_measured": {"volume": -0.43, "a": -0.064}, "volume_above_measured_percent": -3.2, "magnetic_order": "antiferromagnetic"}, {"method": "revPBE", "program": "our DFT code", "values": {"volume": 14.19, "a": 6.101}, "minus_measured": {"volume": 0.45, "a": 0.066}, "volume_above_measured_percent": 3.3, "magnetic_order": "antiferromagnetic", "vCPU_hours": 0.24, "longest_run": "Our DFT code, revPBE relaxation (4 atoms, 16×16×16 k-mesh, spin-polarised, 5 steps): 22 s on 4 vCPUs (AMD EPYC)"}, {"method": "RPBE", "program": "our DFT code", "values": {"volume": 14.31, "a": 6.117}, "minus_measured": {"volume": 0.57, "a": 0.082}, "volume_above_measured_percent": 4.1, "magnetic_order": "antiferromagnetic", "vCPU_hours": 0.18, "longest_run": "Our DFT code, RPBE single point with band energies (8 atoms, 864 k-points, bands at 229 k-points, spin-polarised): 15 s on 16 vCPUs (Intel Xeon)"}], "GGAs with dispersion forces": [{"method": "BEEF-vdW", "program": "VASP 6.6.1", "values": {"volume": 14.12, "a": 6.091}, "minus_measured": {"volume": 0.38, "a": 0.056}, "volume_above_measured_percent": 2.8, "magnetic_order": "antiferromagnetic"}, {"method": "optB86b-vdW", "program": "VASP 6.6.1", "values": {"volume": 13.55, "a": 6.008}, "minus_measured": {"volume": -0.19, "a": -0.027}, "volume_above_measured_percent": -1.4, "magnetic_order": "antiferromagnetic"}, {"method": "optB88-vdW", "program": "VASP 6.6.1", "values": {"volume": 13.81, "a": 6.045}, "minus_measured": {"volume": 0.07, "a": 0.01}, "volume_above_measured_percent": 0.5, "magnetic_order": "antiferromagnetic"}, {"method": "PBE+D3", "program": "our DFT code", "values": {"volume": 13.32, "a": 5.973}, "minus_measured": {"volume": -0.42, "a": -0.062}, "volume_above_measured_percent": -3.0, "magnetic_order": "antiferromagnetic", "vCPU_hours": 0.27, "longest_run": "Our DFT code, PBE+D3 single point with band energies (8 atoms, 2,048 k-points, bands at 213 k-points, spin-polarised): 27 s on 16 vCPUs (Intel Xeon)"}, {"method": "rev-vdW-DF2", "program": "VASP 6.6.1", "values": {"volume": 13.6, "a": 6.015}, "minus_measured": {"volume": -0.14, "a": -0.02}, "volume_above_measured_percent": -1.0, "magnetic_order": "antiferromagnetic"}, {"method": "revPBE+D3", "program": "our DFT code", "values": {"volume": 13.15, "a": 5.947}, "minus_measured": {"volume": -0.59, "a": -0.088}, "volume_above_measured_percent": -4.3, "magnetic_order": "antiferromagnetic", "vCPU_hours": 0.31, "longest_run": "Our DFT code, revPBE+D3 single point (16 atoms, 216 k-points, spin-polarised, light settings): 26 s on 4 vCPUs (AMD EPYC)"}, {"method": "rVV10", "program": "VASP 6.6.1", "values": {"volume": 14.06, "a": 6.082}, "minus_measured": {"volume": 0.32, "a": 0.047}, "volume_above_measured_percent": 2.3, "magnetic_order": "antiferromagnetic"}, {"method": "vdW-DF-cx", "program": "VASP 6.6.1", "values": {"volume": 13.37, "a": 5.981}, "minus_measured": {"volume": -0.37, "a": -0.054}, "volume_above_measured_percent": -2.7, "magnetic_order": "antiferromagnetic"}, {"method": "vdW-DF2", "program": "VASP 6.6.1", "values": {"volume": 14.98, "a": 6.211}, "minus_measured": {"volume": 1.24, "a": 0.176}, "volume_above_measured_percent": 9.0, "magnetic_order": "antiferromagnetic"}, {"method": "vdW-DF3-opt2", "program": "VASP 6.6.1", "values": {"volume": 13.54, "a": 6.006}, "minus_measured": {"volume": -0.2, "a": -0.029}, "volume_above_measured_percent": -1.4, "magnetic_order": "antiferromagnetic"}], "meta-GGAs": [{"method": "MS2", "program": "VASP 6.6.1", "notes": ["In our tests on magnetic metals, MS2's runs in VASP on one structure settled in states up to 0.17 eV per atom apart."], "values": {"volume": 13.31, "a": 5.971}, "minus_measured": {"volume": -0.43, "a": -0.064}, "volume_above_measured_percent": -3.1, "magnetic_order": "antiferromagnetic"}, {"method": "OFR2", "program": "VASP 6.6.1", "values": {"volume": 13.45}, "minus_measured": {"volume": -0.29}, "volume_above_measured_percent": -2.1, "magnetic_order": "antiferromagnetic"}, {"method": "r²SCAN", "program": "our DFT code", "values": {"volume": 13.62}, "minus_measured": {"volume": -0.12}, "volume_above_measured_percent": -0.8, "magnetic_order": "antiferromagnetic", "vCPU_hours": 1.6, "longest_run": "Our DFT code, r²SCAN single point with band energies (16 atoms, 1,024 k-points, bands at 282 k-points, spin-polarised): 77 s on 16 vCPUs (AMD EPYC)"}, {"method": "r²SCAN+D3", "program": "our DFT code", "values": {"volume": 13.39}, "minus_measured": {"volume": -0.35}, "volume_above_measured_percent": -2.5, "magnetic_order": "antiferromagnetic", "vCPU_hours": 0.69, "longest_run": "Our DFT code, r²SCAN+D3 relaxation (16 atoms, 200 k-points, spin-polarised, 10 steps): 47 s on 16 vCPUs (Intel Xeon)"}, {"method": "r²SCAN+D4", "program": "our DFT code", "values": {"volume": 13.5}, "minus_measured": {"volume": -0.24}, "volume_above_measured_percent": -1.7, "magnetic_order": "antiferromagnetic", "vCPU_hours": 0.77, "longest_run": "Our DFT code, r²SCAN+D4 single point (16 atoms, 256 k-points, spin-polarised, light settings): 44 s on 16 vCPUs (Intel Xeon)"}, {"method": "r²SCAN+rVV10", "program": "our DFT code", "values": {"volume": 13.48}, "minus_measured": {"volume": -0.26}, "volume_above_measured_percent": -1.9, "magnetic_order": "antiferromagnetic", "vCPU_hours": 0.72, "longest_run": "Our DFT code, r²SCAN+rVV10 relaxation (16 atoms, 200 k-points, spin-polarised, 9 steps): 40 s on 16 vCPUs (Intel Xeon)"}], "hybrid functionals": [{"method": "B3LYP", "program": "our DFT code", "values": {"volume": 14.35}, "minus_measured": {"volume": 0.61}, "volume_above_measured_percent": 4.4, "magnetic_order": "antiferromagnetic", "vCPU_hours": 52, "longest_run": "Our DFT code, B3LYP relaxation (16 atoms, 128 k-points, spin-polarised, 6 steps): 42 min on 32 vCPUs (AMD EPYC)"}, {"method": "HSE06", "program": "our DFT code", "values": {"volume": 13.81}, "minus_measured": {"volume": 0.07}, "volume_above_measured_percent": 0.5, "magnetic_order": "antiferromagnetic", "vCPU_hours": 35, "longest_run": "Our DFT code, HSE06 relaxation (16 atoms, 128 k-points, spin-polarised, 5 steps): 39 min on 32 vCPUs (AMD EPYC)"}, {"method": "HSE06+D3", "program": "our DFT code", "values": {"volume": 13.13}, "minus_measured": {"volume": -0.61}, "volume_above_measured_percent": -4.4, "magnetic_order": "antiferromagnetic", "vCPU_hours": 8.0, "longest_run": "Our DFT code, HSE06+D3 relaxation (8 atoms, 216 k-points, spin-polarised, 4 steps): 12 min on 16 vCPUs (AMD EPYC)"}, {"method": "HSEsol", "program": "our DFT code", "values": {"volume": 13.35}, "minus_measured": {"volume": -0.39}, "volume_above_measured_percent": -2.8, "magnetic_order": "antiferromagnetic", "vCPU_hours": 32, "longest_run": "Our DFT code, HSEsol relaxation (16 atoms, 128 k-points, spin-polarised, 5 steps): 35 min on 32 vCPUs (AMD EPYC)"}, {"method": "PBE0", "program": "our DFT code", "values": {"volume": 13.78}, "minus_measured": {"volume": 0.04}, "volume_above_measured_percent": 0.3, "magnetic_order": "antiferromagnetic", "vCPU_hours": 117, "longest_run": "Our DFT code, PBE0 relaxation (16 atoms, 128 k-points, spin-polarised, 5 steps): 2.4 h on 32 vCPUs (Intel Xeon)"}, {"method": "r²SCAN0", "program": "our DFT code", "values": {"volume": 13.67}, "minus_measured": {"volume": -0.07}, "volume_above_measured_percent": -0.5, "magnetic_order": "antiferromagnetic", "vCPU_hours": 65, "longest_run": "Our DFT code, r²SCAN0 relaxation (16 atoms, 128 k-points, spin-polarised, 6 steps): 57 min on 32 vCPUs (Intel Xeon)"}, {"method": "r²SCANh", "program": "our DFT code", "values": {"volume": 13.64}, "minus_measured": {"volume": -0.1}, "volume_above_measured_percent": -0.7, "magnetic_order": "antiferromagnetic", "vCPU_hours": 34, "longest_run": "Our DFT code, r²SCANh relaxation (16 atoms, 128 k-points, spin-polarised, 5 steps): 27 min on 32 vCPUs (AMD EPYC)"}]}, "without_a_value": [{"methods": ["LAK in VASP"], "why": "It gave no result. The electrons settled in another state when the bands were calculated."}, {"methods": ["r²SCAN in VASP", "r²SCAN in ABINIT"], "why": "It gave no result. The electrons did not reach self-consistency."}, {"methods": ["PBE+U in our DFT code"], "why": "Our set-up doesn't run it: PBE+U's Hubbard U and elements' energies were fitted to oxides, and don't hold in an alloy."}, {"methods": ["SCAN in VASP"], "why": "Our set-up doesn't run it."}, {"methods": ["revTPSS in VASP"], "why": "Our set-up doesn't run it."}, {"methods": ["r²SCAN-L in VASP"], "why": "Our set-up doesn't run it."}], "notes_on_the_results": {"notes_on_several_methods": [{"methods": ["OFR2", "r²SCAN+D3", "r²SCAN+D4", "r²SCAN+rVV10", "HSE06+D3"], "note": "Its relaxed structure has space group I4/mmm."}, {"methods": ["r²SCAN", "B3LYP", "HSE06", "HSEsol", "PBE0", "r²SCAN0", "r²SCANh"], "note": "Its relaxed structure has space group I4/mmm, to within 0.1 Å."}]}}